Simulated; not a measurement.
{"formula": "ZnSe", "space_group": "F-43m", "property": "sound and Debye temperature", "units": {"Debye temperature": "K"}, "notes": ["The starting structure is a measured one from the Crystallography Open Database, with 2 atoms in the primitive cell.", "A method without structure_from relaxed the crystal itself. Its time sums all of its runs on this crystal, with any search of magnetic orders. A method with structure_from starts from that ground state, whose runs its time leaves out, and so does one with relaxed_again_from, which then relaxes the crystal by its own method. Runs on elements and free atoms, which many crystals share, are mostly left out too. Machines differ, so like runs' times can differ severalfold. K-points are counted before symmetry."], "measured": [{"quantity": "Debye temperature", "value": 276, "conditions": "roughly, from the heat capacity at low temperatures", "source": "assessed by Pässler, Physica Status Solidi (b), 2009"}], "calculated": {"hybrid functionals": [{"method": "B3LYP, from the polycrystal's moduli", "program": "dft", "structure_from": "B3LYP", "calculation": "small strains in a hybrid", "notes": ["The DFT code strained the relaxed crystal in B3LYP. Its stresses are corrected for a coarse k-mesh by runs of r²SCAN."], "values": {"Debye temperature": 279}, "minus_measured": {"Debye temperature": 3}, "vCPU_hours": 0.16, "longest_run": "B3LYP relaxation in a fixed cell for the elastic constants (2 atoms, 5×5×5 k-mesh, 2 steps): 16 s on 16 vCPUs (AMD EPYC)"}, {"method": "HSE06+D3, from the polycrystal's moduli", "program": "dft", "structure_from": "HSE06+D3", "calculation": "small strains in HSE06", "notes": ["The DFT code strained the relaxed crystal in HSE06+D3. Its stresses are corrected for a coarse k-mesh by runs of r²SCAN+rVV10."], "values": {"Debye temperature": 278}, "minus_measured": {"Debye temperature": 2}, "vCPU_hours": 0.12, "longest_run": "r²SCAN+rVV10 relaxation in a fixed cell for the elastic constants (2 atoms, 432 k-points, 1 step): 15 s on 4 vCPUs (Intel Xeon)"}, {"method": "HSE06, from the polycrystal's moduli", "program": "dft", "structure_from": "HSE06", "calculation": "small strains in HSE06", "notes": ["The DFT code strained the relaxed crystal in HSE06. Its stresses are corrected for a coarse k-mesh by runs of r²SCAN."], "values": {"Debye temperature": 278}, "minus_measured": {"Debye temperature": 2}, "vCPU_hours": 0.11, "longest_run": "HSE06 relaxation in a fixed cell for the elastic constants (2 atoms, 5×5×5 k-mesh, 2 steps): 10 s on 16 vCPUs (Intel Xeon)"}, {"method": "HSEsol, from the polycrystal's moduli", "program": "dft", "structure_from": "HSEsol", "calculation": "small strains in a hybrid", "notes": ["The DFT code strained the relaxed crystal in HSEsol. Its stresses are corrected for a coarse k-mesh by runs of r²SCAN."], "values": {"Debye temperature": 281}, "minus_measured": {"Debye temperature": 5}, "vCPU_hours": 0.15, "longest_run": "HSEsol relaxation in a fixed cell for the elastic constants (2 atoms, 5×5×5 k-mesh, 2 steps): 14 s on 16 vCPUs (AMD EPYC)"}, {"method": "PBE0, from the polycrystal's moduli", "program": "dft", "structure_from": "PBE0", "calculation": "small strains in a hybrid", "notes": ["The DFT code strained the relaxed crystal in PBE0. Its stresses are corrected for a coarse k-mesh by runs of r²SCAN."], "values": {"Debye temperature": 279}, "minus_measured": {"Debye temperature": 3}, "vCPU_hours": 0.12, "longest_run": "PBE0 relaxation in a fixed cell for the elastic constants (2 atoms, 5×5×5 k-mesh, 2 steps): 12 s on 16 vCPUs (AMD EPYC)"}, {"method": "r²SCAN0, from the polycrystal's moduli", "program": "dft", "structure_from": "r²SCAN0", "calculation": "small strains in a hybrid", "notes": ["The DFT code strained the relaxed crystal in r²SCAN0. Its stresses are corrected for a coarse k-mesh by runs of r²SCAN."], "values": {"Debye temperature": 284}, "minus_measured": {"Debye temperature": 8}, "vCPU_hours": 0.2, "longest_run": "r²SCAN0 relaxation in a fixed cell for the elastic constants (2 atoms, 5×5×5 k-mesh, 1 step): 18 s on 16 vCPUs (AMD EPYC)"}, {"method": "r²SCANh, from the polycrystal's moduli", "program": "dft", "structure_from": "r²SCANh", "calculation": "small strains in a hybrid", "notes": ["The DFT code strained the relaxed crystal in r²SCANh. Its stresses are corrected for a coarse k-mesh by runs of r²SCAN."], "values": {"Debye temperature": 282}, "minus_measured": {"Debye temperature": 6}, "vCPU_hours": 0.11, "longest_run": "r²SCAN relaxation in a fixed cell for the elastic constants (2 atoms, 7×7×7 k-mesh, 3 steps): 12 s on 4 vCPUs (Intel Xeon Platinum 8488C)"}]}}